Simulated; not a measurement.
{"formula": "LuH2", "space_group": "Fm-3m", "property": "cell", "units": {"volume": "Å³ per atom", "a": "Å"}, "notes": ["The measured volume is a single paper's, mostly at room temperature, and other papers' can differ from it by 1 or 2%.", "A calculated cell leaves out zero-point and thermal expansion, unless its method names them.", "The starting structure is a measured one from the Crystallography Open Database, with 3 atoms in the primitive cell.", "A method without structure_from relaxed the crystal itself. Its time sums all of its runs on this crystal, with any search of magnetic orders. A method with structure_from starts from that ground state, whose runs its time leaves out, and so does one with relaxed_again_from, which then relaxes the crystal by its own method. Runs on elements and free atoms, which many crystals share, are mostly left out too. Machines differ, so like runs' times can differ severalfold. K-points are counted before symmetry."], "measured": [{"quantity": "volume", "value": 10.62, "conditions": "at an unlisted temperature", "source": "Wyckoff, Crystal Structures, volume 1, 1963; COD 9009021"}, {"quantity": "a", "value": 5.033, "conditions": "at an unlisted temperature", "source": "Wyckoff, Crystal Structures, volume 1, 1963; COD 9009021"}], "calculated": {"the local density approximation": [{"method": "LDA", "program": "our DFT code", "values": {"volume": 9.86, "a": 4.909}, "minus_measured": {"volume": -0.76, "a": -0.124}, "volume_above_measured_percent": -7.2, "vCPU_hours": 0.032, "longest_run": "Our DFT code, LDA relaxation (3 atoms, 19×19×19 k-mesh, 4 steps): 6 s on 4 vCPUs (Intel Xeon)"}], "GGAs": [{"method": "AM05", "program": "VASP 6.6.1", "values": {"volume": 10.24, "a": 4.971}, "minus_measured": {"volume": -0.38, "a": -0.062}, "volume_above_measured_percent": -3.6}, {"method": "BLYP", "program": "our DFT code", "values": {"volume": 10.85, "a": 5.069}, "minus_measured": {"volume": 0.23, "a": 0.036}, "volume_above_measured_percent": 2.2, "vCPU_hours": 0.031, "longest_run": "Our DFT code, BLYP relaxation (3 atoms, 19×19×19 k-mesh, 4 steps): 6 s on 4 vCPUs (Intel Xeon)"}, {"method": "PBE", "program": "our DFT code", "values": {"volume": 10.54, "a": 5.019}, "minus_measured": {"volume": -0.08, "a": -0.014}, "volume_above_measured_percent": -0.8, "vCPU_hours": 0.033, "longest_run": "Our DFT code, PBE relaxation (3 atoms, 19×19×19 k-mesh, 4 steps): 7 s on 4 vCPUs (Intel Xeon)"}, {"method": "PBEsol", "program": "our DFT code", "values": {"volume": 10.15, "a": 4.957}, "minus_measured": {"volume": -0.47, "a": -0.076}, "volume_above_measured_percent": -4.4, "vCPU_hours": 0.032, "longest_run": "Our DFT code, PBEsol relaxation (3 atoms, 19×19×19 k-mesh, 4 steps): 6 s on 4 vCPUs (Intel Xeon)"}, {"method": "revPBE", "program": "our DFT code", "values": {"volume": 10.75, "a": 5.053}, "minus_measured": {"volume": 0.13, "a": 0.02}, "volume_above_measured_percent": 1.2, "vCPU_hours": 0.033, "longest_run": "Our DFT code, revPBE relaxation (3 atoms, 19×19×19 k-mesh, 4 steps): 6 s on 4 vCPUs (Intel Xeon)"}, {"method": "RPBE", "program": "our DFT code", "values": {"volume": 10.83, "a": 5.065}, "minus_measured": {"volume": 0.21, "a": 0.032}, "volume_above_measured_percent": 1.9, "vCPU_hours": 0.032, "longest_run": "Our DFT code, RPBE relaxation (3 atoms, 19×19×19 k-mesh, 4 steps): 6 s on 4 vCPUs (Intel Xeon)"}], "GGAs with dispersion forces": [{"method": "BEEF-vdW", "program": "VASP 6.6.1", "values": {"volume": 10.66, "a": 5.038}, "minus_measured": {"volume": 0.04, "a": 0.005}, "volume_above_measured_percent": 0.3}, {"method": "optB86b-vdW", "program": "VASP 6.6.1", "values": {"volume": 10.35, "a": 4.99}, "minus_measured": {"volume": -0.27, "a": -0.043}, "volume_above_measured_percent": -2.5}, {"method": "optB88-vdW", "program": "VASP 6.6.1", "values": {"volume": 10.46, "a": 5.007}, "minus_measured": {"volume": -0.16, "a": -0.026}, "volume_above_measured_percent": -1.6}, {"method": "PBE+D3", "program": "our DFT code", "values": {"volume": 10.19, "a": 4.964}, "minus_measured": {"volume": -0.43, "a": -0.069}, "volume_above_measured_percent": -4.1, "vCPU_hours": 0.032, "longest_run": "Our DFT code, PBE+D3 relaxation (3 atoms, 11×11×11 k-mesh, 5 steps): 5 s on 4 vCPUs (Intel Xeon)"}, {"method": "rev-vdW-DF2", "program": "VASP 6.6.1", "values": {"volume": 10.38, "a": 4.994}, "minus_measured": {"volume": -0.24, "a": -0.039}, "volume_above_measured_percent": -2.3}, {"method": "revPBE+D3", "program": "our DFT code", "values": {"volume": 10.08, "a": 4.945}, "minus_measured": {"volume": -0.54, "a": -0.088}, "volume_above_measured_percent": -5.2, "vCPU_hours": 0.034, "longest_run": "Our DFT code, revPBE+D3 relaxation (3 atoms, 19×19×19 k-mesh, 4 steps): 6 s on 4 vCPUs (Intel Xeon)"}, {"method": "rVV10", "program": "VASP 6.6.1", "values": {"volume": 10.67, "a": 5.04}, "minus_measured": {"volume": 0.05, "a": 0.007}, "volume_above_measured_percent": 0.4}, {"method": "vdW-DF-cx", "program": "VASP 6.6.1", "values": {"volume": 10.25, "a": 4.973}, "minus_measured": {"volume": -0.37, "a": -0.06}, "volume_above_measured_percent": -3.5}, {"method": "vdW-DF2", "program": "VASP 6.6.1", "values": {"volume": 11.12, "a": 5.111}, "minus_measured": {"volume": 0.5, "a": 0.078}, "volume_above_measured_percent": 4.7}, {"method": "vdW-DF3-opt2", "program": "VASP 6.6.1", "values": {"volume": 10.34, "a": 4.988}, "minus_measured": {"volume": -0.28, "a": -0.045}, "volume_above_measured_percent": -2.7}], "meta-GGAs": [{"method": "LAK", "program": "VASP 6.6.1", "values": {"volume": 10.69, "a": 5.043}, "minus_measured": {"volume": 0.07, "a": 0.01}, "volume_above_measured_percent": 0.6}, {"method": "MS2", "program": "VASP 6.6.1", "values": {"volume": 10.32, "a": 4.985}, "minus_measured": {"volume": -0.3, "a": -0.048}, "volume_above_measured_percent": -2.8}, {"method": "OFR2", "program": "VASP 6.6.1", "values": {"volume": 10.19, "a": 4.963}, "minus_measured": {"volume": -0.43, "a": -0.07}, "volume_above_measured_percent": -4.1}, {"method": "r²SCAN", "program": "our DFT code", "values": {"volume": 10.37, "a": 4.993}, "minus_measured": {"volume": -0.25, "a": -0.04}, "volume_above_measured_percent": -2.4, "vCPU_hours": 0.037, "longest_run": "Our DFT code, r²SCAN relaxation (3 atoms, 19×19×19 k-mesh, 5 steps): 9 s on 4 vCPUs (Intel Xeon)"}, {"method": "r²SCAN", "program": "VASP 6.6.1", "values": {"volume": 10.44, "a": 5.004}, "minus_measured": {"volume": -0.18, "a": -0.029}, "volume_above_measured_percent": -1.7}, {"method": "r²SCAN+D3", "program": "our DFT code", "values": {"volume": 10.22, "a": 4.968}, "minus_measured": {"volume": -0.4, "a": -0.065}, "volume_above_measured_percent": -3.8, "vCPU_hours": 0.037, "longest_run": "Our DFT code, r²SCAN+D3 relaxation (3 atoms, 19×19×19 k-mesh, 4 steps): 7 s on 4 vCPUs (Intel Xeon)"}, {"method": "r²SCAN+D4", "program": "our DFT code", "values": {"volume": 10.21, "a": 4.967}, "minus_measured": {"volume": -0.41, "a": -0.066}, "volume_above_measured_percent": -3.9, "vCPU_hours": 0.036, "longest_run": "Our DFT code, r²SCAN+D4 relaxation (3 atoms, 19×19×19 k-mesh, 4 steps): 7 s on 4 vCPUs (Intel Xeon)"}, {"method": "r²SCAN+rVV10", "program": "our DFT code", "values": {"volume": 10.27, "a": 4.976}, "minus_measured": {"volume": -0.35, "a": -0.057}, "volume_above_measured_percent": -3.3, "vCPU_hours": 0.038, "longest_run": "Our DFT code, r²SCAN+rVV10 relaxation (3 atoms, 19×19×19 k-mesh, 5 steps): 8 s on 4 vCPUs (Intel Xeon)"}, {"method": "SCAN", "program": "VASP 6.6.1", "values": {"volume": 10.22, "a": 4.969}, "minus_measured": {"volume": -0.4, "a": -0.064}, "volume_above_measured_percent": -3.8}], "hybrid functionals": [{"method": "B3LYP", "program": "our DFT code", "values": {"volume": 10.78, "a": 5.057}, "minus_measured": {"volume": 0.16, "a": 0.024}, "volume_above_measured_percent": 1.5, "vCPU_hours": 0.26, "longest_run": "Our DFT code, B3LYP relaxation (3 atoms, 9×9×9 k-mesh, 5 steps): 50 s on 16 vCPUs (AMD EPYC)"}, {"method": "HSE06", "program": "our DFT code", "values": {"volume": 10.58, "a": 5.026}, "minus_measured": {"volume": -0.04, "a": -0.007}, "volume_above_measured_percent": -0.4, "vCPU_hours": 0.21, "longest_run": "Our DFT code, HSE06 relaxation (3 atoms, 9×9×9 k-mesh, 4 steps): 38 s on 16 vCPUs (AMD EPYC)"}, {"method": "HSE06+D3", "program": "our DFT code", "values": {"volume": 10.13, "a": 4.954}, "minus_measured": {"volume": -0.49, "a": -0.079}, "volume_above_measured_percent": -4.6, "vCPU_hours": 0.16, "longest_run": "Our DFT code, HSE06+D3 relaxation (3 atoms, 9×9×9 k-mesh, 4 steps): 27 s on 16 vCPUs (AMD EPYC)"}, {"method": "HSEsol", "program": "our DFT code", "values": {"volume": 10.3, "a": 4.981}, "minus_measured": {"volume": -0.32, "a": -0.052}, "volume_above_measured_percent": -3.0, "vCPU_hours": 0.2, "longest_run": "Our DFT code, HSEsol relaxation (3 atoms, 9×9×9 k-mesh, 4 steps): 36 s on 16 vCPUs (AMD EPYC)"}, {"method": "PBE0", "program": "our DFT code", "values": {"volume": 10.57, "a": 5.025}, "minus_measured": {"volume": -0.05, "a": -0.008}, "volume_above_measured_percent": -0.5, "vCPU_hours": 0.24, "longest_run": "Our DFT code, PBE0 relaxation (3 atoms, 9×9×9 k-mesh, 4 steps): 45 s on 16 vCPUs (Intel Xeon)"}, {"method": "r²SCAN0", "program": "our DFT code", "values": {"volume": 10.48, "a": 5.01}, "minus_measured": {"volume": -0.14, "a": -0.023}, "volume_above_measured_percent": -1.4, "vCPU_hours": 0.24, "longest_run": "Our DFT code, r²SCAN0 relaxation (3 atoms, 9×9×9 k-mesh, 4 steps): 45 s on 16 vCPUs (AMD EPYC)"}, {"method": "r²SCANh", "program": "our DFT code", "values": {"volume": 10.42, "a": 5.001}, "minus_measured": {"volume": -0.2, "a": -0.032}, "volume_above_measured_percent": -1.9, "vCPU_hours": 0.17, "longest_run": "Our DFT code, r²SCANh relaxation (3 atoms, 9×9×9 k-mesh, 4 steps): 29 s on 16 vCPUs (AMD EPYC)"}]}, "without_a_value": [{"methods": ["revTPSS in VASP"], "why": "Our set-up doesn't run it."}]}